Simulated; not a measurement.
{"formula": "Ni3Al", "space_group": "Pm-3m", "property": "formation and cohesive energy", "units": {"formation energy": "eV per atom", "cohesive energy": "eV per atom"}, "notes": ["A measured enthalpy of formation is usually for about 298 K, and from the elements in their standard states. It includes zero-point motion and the heat that the compound and its elements take up from 0 K, which a calculated formation energy leaves out.", "The starting structure is a calculated one from the Materials Project, with 4 atoms in the primitive cell.", "Each ground state has the lowest of a few collinear magnetic orders, which needn't be the real crystal's.", "A method without structure_from relaxed the crystal itself. Its time sums all of its runs on this crystal, with any search of magnetic orders. A method with structure_from starts from that ground state, whose runs its time leaves out, and so does one with relaxed_again_from, which then relaxes the crystal by its own method. Runs on elements and free atoms, which many crystals share, are mostly left out too. Machines differ, so like runs' times can differ severalfold. K-points are counted before symmetry."], "notes_on_several_methods": [{"methods": ["B3LYP", "HSE06", "HSE06+D3", "HSEsol", "PBE0", "r²SCAN0", "r²SCANh"], "note": "Elemental Ni's magnetic order and energy are in doubt, since its d orbitals have several states. In our tests in HSE06, a ferromagnet of lower symmetry lay 0.05 eV per atom below the cubic one that was compared."}], "measured": [{"quantity": "enthalpy of formation", "value": -0.42, "conditions": "give or take 0.017, at room temperature, by solution calorimetry, taken here to be of the form with space group Pm-3m", "source": "from the paper “Enthalpy of formation of intermetallic phases from Al–Ni and Al–Ni–Ti systems”"}, {"quantity": "cohesive energy", "value": 4.62, "conditions": "as an enthalpy, which we made from the first enthalpy of formation above and the elements' measured enthalpies of atomisation at 298 K", "source": "for the elements, McBride et al., NASA Glenn Coefficients for Calculating Thermodynamic Properties of Individual Species, 2002; Cox et al., CODATA Key Values for Thermodynamics, 1989", "remark": "Vibrations, and the free atoms' spin–orbit coupling, usually put such a value below the cohesive energy that is calculated without them, most of all with light or with heavy elements."}], "calculated": {"learned potentials": [{"method": "MACE-MPA-0 (a learned potential that was trained on PBE), at its own relaxed structure and not DFT's", "program": "UPET 0.3.1; MACE 0.3.16; ASE 3.30", "values": {"formation energy": -0.426}, "minus_measured": {"formation energy": -0.006}, "vCPU_hours": 0.43, "longest_run": "The learned potentials MACE-MPA-0, PET-MAD, PET-OMat and PET-OMATPES, relaxation in each (24 atoms): 38 s on 4 vCPUs (Intel Xeon)", "time_is_shared_with": ["PET-OMATPES", "PET-OMat"]}, {"method": "PET-OMat (a learned potential that was trained on PBE), at its own relaxed structure and not DFT's", "program": "UPET 0.3.1; MACE 0.3.16; ASE 3.30", "values": {"formation energy": -0.433}, "minus_measured": {"formation energy": -0.013}, "vCPU_hours": 0.43, "longest_run": "The learned potentials MACE-MPA-0, PET-MAD, PET-OMat and PET-OMATPES, relaxation in each (24 atoms): 38 s on 4 vCPUs (Intel Xeon)", "time_is_shared_with": ["PET-OMATPES", "MACE-MPA-0"]}, {"method": "PET-OMATPES (a learned potential that was trained on r²SCAN), at its own relaxed structure and not DFT's", "program": "UPET 0.3.1; MACE 0.3.16; ASE 3.30", "values": {"formation energy": -0.421}, "minus_measured": {"formation energy": -0.001}, "vCPU_hours": 0.43, "longest_run": "The learned potentials MACE-MPA-0, PET-MAD, PET-OMat and PET-OMATPES, relaxation in each (24 atoms): 38 s on 4 vCPUs (Intel Xeon)", "time_is_shared_with": ["PET-OMat", "MACE-MPA-0"]}], "the local density approximation": [{"method": "LDA", "program": "our DFT code", "notes": ["Its PAW files were made for PBE, and in tests two programs' LDA formation energies typically differed by 0.01 eV per atom, and by 0.02 in oxides."], "values": {"formation energy": -0.47}, "minus_measured": {"formation energy": -0.05}, "magnetic_order": "ferromagnetic, undecided", "vCPU_hours": 0.2, "longest_run": "Our DFT code, LDA relaxation (4 atoms, 5,324 k-points, spin-polarised, 4 steps): 62 s on 4 vCPUs (Intel Xeon)"}], "GGAs": [{"method": "AM05", "program": "VASP 6.6.1", "values": {"formation energy": -0.443}, "minus_measured": {"formation energy": -0.023}, "magnetic_order": "ferromagnetic, undecided"}, {"method": "BLYP", "program": "our DFT code", "values": {"formation energy": -0.43}, "minus_measured": {"formation energy": -0.01}, "magnetic_order": "ferromagnetic", "vCPU_hours": 0.19, "longest_run": "Our DFT code, BLYP relaxation (4 atoms, 4,394 k-points, spin-polarised, 4 steps): 45 s on 4 vCPUs (Intel Xeon)"}, {"method": "PBE", "program": "VASP 6.6.1", "values": {"formation energy": -0.433}, "minus_measured": {"formation energy": -0.013}, "magnetic_order": "ferromagnetic"}, {"method": "PBE", "program": "our DFT code", "values": {"formation energy": -0.431}, "minus_measured": {"formation energy": -0.011}, "magnetic_order": "ferromagnetic", "vCPU_hours": 0.19, "longest_run": "Our DFT code, PBE relaxation (4 atoms, 4,394 k-points, spin-polarised, 4 steps): 46 s on 4 vCPUs (Intel Xeon)"}, {"method": "PBEsol", "program": "our DFT code", "values": {"formation energy": -0.444}, "minus_measured": {"formation energy": -0.024}, "magnetic_order": "ferromagnetic", "vCPU_hours": 0.17, "longest_run": "Our DFT code, PBEsol relaxation (4 atoms, 864 k-points, spin-polarised, 5 steps): 21 s on 4 vCPUs (Intel Xeon)"}, {"method": "PBEsol", "program": "VASP 6.6.1", "values": {"formation energy": -0.445}, "minus_measured": {"formation energy": -0.025}, "magnetic_order": "ferromagnetic"}, {"method": "revPBE", "program": "our DFT code", "values": {"formation energy": -0.421}, "minus_measured": {"formation energy": -0.001}, "magnetic_order": "ferromagnetic", "vCPU_hours": 0.17, "longest_run": "Our DFT code, revPBE single point (8 atoms, 432 k-points, spin-polarised, light settings): 37 s on 4 vCPUs (Intel Xeon)"}, {"method": "RPBE", "program": "our DFT code", "values": {"formation energy": -0.417}, "minus_measured": {"formation energy": 0.003}, "magnetic_order": "ferromagnetic", "vCPU_hours": 0.2, "longest_run": "Our DFT code, RPBE relaxation (4 atoms, 4,394 k-points, spin-polarised, 4 steps): 40 s on 4 vCPUs (Intel Xeon)"}], "GGAs with dispersion forces": [{"method": "BEEF-vdW", "program": "VASP 6.6.1", "values": {"formation energy": -0.425}, "minus_measured": {"formation energy": -0.005}, "magnetic_order": "ferromagnetic"}, {"method": "optB86b-vdW", "program": "VASP 6.6.1", "values": {"formation energy": -0.436}, "minus_measured": {"formation energy": -0.016}, "magnetic_order": "ferromagnetic"}, {"method": "optB88-vdW", "program": "VASP 6.6.1", "values": {"formation energy": -0.439}, "minus_measured": {"formation energy": -0.019}, "magnetic_order": "ferromagnetic"}, {"method": "PBE+D3", "program": "our DFT code", "values": {"formation energy": -0.456}, "minus_measured": {"formation energy": -0.036}, "magnetic_order": "ferromagnetic", "vCPU_hours": 0.15, "longest_run": "Our DFT code, PBE+D3 relaxation (4 atoms, 5,324 k-points, spin-polarised, 4 steps): 22 s on 4 vCPUs (AMD EPYC)"}, {"method": "rev-vdW-DF2", "program": "VASP 6.6.1", "values": {"formation energy": -0.44}, "minus_measured": {"formation energy": -0.02}, "magnetic_order": "ferromagnetic"}, {"method": "revPBE+D3", "program": "our DFT code", "values": {"formation energy": -0.468}, "minus_measured": {"formation energy": -0.048}, "magnetic_order": "ferromagnetic", "vCPU_hours": 0.14, "longest_run": "Our DFT code, revPBE+D3 relaxation (4 atoms, 5,324 k-points, spin-polarised, 2 steps): 34 s on 4 vCPUs (Intel Xeon)"}, {"method": "rVV10", "program": "VASP 6.6.1", "values": {"formation energy": -0.425}, "minus_measured": {"formation energy": -0.005}, "magnetic_order": "ferromagnetic"}, {"method": "vdW-DF-cx", "program": "VASP 6.6.1", "values": {"formation energy": -0.436}, "minus_measured": {"formation energy": -0.016}, "magnetic_order": "ferromagnetic"}, {"method": "vdW-DF2", "program": "VASP 6.6.1", "values": {"formation energy": -0.419}, "minus_measured": {"formation energy": 0.001}, "magnetic_order": "ferromagnetic"}, {"method": "vdW-DF3-opt2", "program": "VASP 6.6.1", "values": {"formation energy": -0.442}, "minus_measured": {"formation energy": -0.022}, "magnetic_order": "ferromagnetic"}, {"method": "BEEF-vdW, with its ensemble's spread", "program": "VASP 6.6.1", "relaxed_again_from": "r²SCAN", "magnetic_order_of_its_ground_state": "ferromagnetic", "uncertainty_of_the_calculation": {"formation energy": 0.04}, "values": {"formation energy": -0.425}, "minus_measured": {"formation energy": -0.005}}], "meta-GGAs": [{"method": "LAK", "program": "VASP 6.6.1", "values": {"formation energy": -0.349}, "minus_measured": {"formation energy": 0.071}, "magnetic_order": "ferromagnetic"}, {"method": "MS2", "program": "VASP 6.6.1", "notes": ["In our tests on magnetic metals, MS2's runs in VASP on one structure settled in states up to 0.17 eV per atom apart."], "values": {"formation energy": -0.433}, "minus_measured": {"formation energy": -0.013}, "magnetic_order": "ferromagnetic"}, {"method": "OFR2", "program": "VASP 6.6.1", "notes": ["In our tests this functional took one or more elements, which it isn't run on, to energies that seem too low by over 0.1 eV per atom. A compound could do the same."], "values": {"formation energy": -0.428}, "minus_measured": {"formation energy": -0.008}, "magnetic_order": "ferromagnetic"}, {"method": "revTPSS", "program": "VASP 6.6.1", "notes": ["In our tests this functional took one or more elements, which it isn't run on, to energies that seem too low by over 0.1 eV per atom. A compound could do the same."], "values": {"formation energy": -0.429}, "minus_measured": {"formation energy": -0.009}, "magnetic_order": "ferromagnetic"}, {"method": "r²SCAN", "program": "our DFT code", "values": {"formation energy": -0.424, "cohesive energy": 4.81}, "minus_measured": {"formation energy": -0.004, "cohesive energy": 0.19}, "magnetic_order": "ferromagnetic", "vCPU_hours": 0.61, "longest_run": "Our DFT code, r²SCAN single point (8 atoms, 432 k-points, spin-polarised, light settings): 2.6 min on 4 vCPUs (Intel Xeon)"}, {"method": "r²SCAN", "program": "VASP 6.6.1", "values": {"formation energy": -0.425, "cohesive energy": 4.8}, "minus_measured": {"formation energy": -0.005, "cohesive energy": 0.18}, "magnetic_order": "ferromagnetic"}, {"method": "r²SCAN", "program": "ABINIT 10.8.3", "values": {"formation energy": -0.42}, "minus_measured": {"formation energy": 0.0}, "magnetic_order": "ferromagnetic"}, {"method": "r²SCAN+D3", "program": "our DFT code", "values": {"formation energy": -0.435}, "minus_measured": {"formation energy": -0.015}, "magnetic_order": "ferromagnetic", "vCPU_hours": 0.43, "longest_run": "Our DFT code, r²SCAN+D3 single point (8 atoms, 432 k-points, spin-polarised, light settings): 47 s on 4 vCPUs (AMD EPYC)"}, {"method": "r²SCAN+D4", "program": "our DFT code", "values": {"formation energy": -0.431}, "minus_measured": {"formation energy": -0.011}, "magnetic_order": "ferromagnetic", "vCPU_hours": 0.49, "longest_run": "Our DFT code, r²SCAN+D4 single point (8 atoms, 432 k-points, spin-polarised, light settings): 87 s on 4 vCPUs (Intel Xeon)"}, {"method": "r²SCAN+rVV10", "program": "our DFT code", "values": {"formation energy": -0.42, "cohesive energy": 5.04}, "minus_measured": {"formation energy": 0.0, "cohesive energy": 0.42}, "magnetic_order": "ferromagnetic", "vCPU_hours": 0.51, "longest_run": "Our DFT code, r²SCAN+rVV10 single point (8 atoms, 432 k-points, spin-polarised, light settings): 71 s on 4 vCPUs (Intel Xeon)"}], "hybrid functionals": [{"method": "B3LYP", "program": "our DFT code", "values": {"formation energy": -0.489}, "minus_measured": {"formation energy": -0.069}, "magnetic_order": "ferromagnetic", "vCPU_hours": 1.7, "longest_run": "Our DFT code, r²SCAN single point (8 atoms, 432 k-points, spin-polarised, light settings): 2.6 min on 4 vCPUs (Intel Xeon)"}, {"method": "HSE06", "program": "our DFT code", "values": {"formation energy": -0.463}, "minus_measured": {"formation energy": -0.043}, "magnetic_order": "ferromagnetic", "vCPU_hours": 1.5, "longest_run": "Our DFT code, r²SCAN single point (8 atoms, 432 k-points, spin-polarised, light settings): 2.6 min on 4 vCPUs (Intel Xeon)", "notes_on_the_results": {"notes": ["Its formation energy is from fcc Ni (space group Fm-3m, antiferromagnetic in the lowest state that our search found in HSE06, unlike the real metal) and fcc Al (space group Fm-3m)."]}}, {"method": "HSE06+D3", "program": "our DFT code", "values": {"formation energy": -0.513}, "minus_measured": {"formation energy": -0.093}, "magnetic_order": "ferromagnetic", "vCPU_hours": 1.6, "longest_run": "Our DFT code, HSE06+D3 relaxation (4 atoms, 500 k-points, spin-polarised, 5 steps): 2.2 min on 16 vCPUs (Intel Xeon)"}, {"method": "HSEsol", "program": "our DFT code", "values": {"formation energy": -0.494}, "minus_measured": {"formation energy": -0.074}, "magnetic_order": "ferromagnetic", "vCPU_hours": 1.8, "longest_run": "Our DFT code, r²SCAN single point (8 atoms, 432 k-points, spin-polarised, light settings): 2.6 min on 4 vCPUs (Intel Xeon)"}, {"method": "PBE0", "program": "our DFT code", "values": {"formation energy": -0.479}, "minus_measured": {"formation energy": -0.059}, "magnetic_order": "ferromagnetic", "vCPU_hours": 2.1, "longest_run": "Our DFT code, r²SCAN single point (8 atoms, 432 k-points, spin-polarised, light settings): 2.6 min on 4 vCPUs (Intel Xeon)", "notes_on_the_results": {"notes": ["Its formation energy is from fcc Ni (space group Fm-3m, antiferromagnetic in the lowest state that our search found in PBE0, unlike the real metal) and fcc Al (space group Fm-3m)."]}}, {"method": "r²SCAN0", "program": "our DFT code", "values": {"formation energy": -0.396}, "minus_measured": {"formation energy": 0.024}, "magnetic_order": "ferromagnetic", "vCPU_hours": 2.5, "longest_run": "Our DFT code, r²SCAN single point (8 atoms, 432 k-points, spin-polarised, light settings): 2.6 min on 4 vCPUs (Intel Xeon)", "notes_on_the_results": {"notes": ["Its formation energy is from fcc Ni (space group Fm-3m, antiferromagnetic in the lowest state that our search found in r²SCAN0, unlike the real metal) and fcc Al (space group Fm-3m)."]}}, {"method": "r²SCANh", "program": "our DFT code", "values": {"formation energy": -0.448}, "minus_measured": {"formation energy": -0.028}, "magnetic_order": "ferromagnetic", "vCPU_hours": 1.5, "longest_run": "Our DFT code, r²SCAN single point (8 atoms, 432 k-points, spin-polarised, light settings): 2.6 min on 4 vCPUs (Intel Xeon)"}], "the RPA": [{"method": "RPA", "program": "VASP 6.6.1", "structure_from": "r²SCAN", "magnetic_order_of_its_ground_state": "ferromagnetic", "uncertainty_of_the_calculation": {"formation energy": 0.05, "cohesive energy": 0.46}, "notes": ["In our two tests on magnetic alloys the RPA was no surer than r²SCAN: both came within 0.02 eV per atom of CoPt's measured formation enthalpy, and bound FePt about 0.1 too strongly.", "The RPA's orbitals, r²SCAN's and not PBEsol's, were chosen here partly because they matched measured energies and volumes slightly better, in tests that may have included this crystal."], "values": {"formation energy": -0.43, "cohesive energy": 4.43}, "minus_measured": {"formation energy": -0.01, "cohesive energy": -0.19}}]}, "without_a_value": [{"methods": ["PBE+U in our DFT code"], "why": "Our set-up doesn't run it: PBE+U's Hubbard U and elements' energies were fitted to oxides, and don't hold in an alloy."}, {"methods": ["SCAN in VASP"], "why": "Our set-up doesn't run it."}, {"methods": ["r²SCAN-L in VASP"], "why": "It gave no result. The electrons settled in another state when the bands were calculated."}, {"methods": ["AFQMC on cohesion, on r²SCAN in our DFT code"], "why": "Our set-up doesn't run it: This set-up of AFQMC has no energy for a free atom of Ni."}, {"methods": ["diffusion Monte Carlo on cohesion, on r²SCAN in our DFT code"], "why": "Our set-up doesn't run it: As it's set up here, diffusion Monte Carlo takes only an insulator without moments, and this crystal isn't one."}]}